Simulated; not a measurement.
{"formula": "FeF2", "space_group": "P4_2/mnm", "property": "heat capacity and entropy", "units": {"heat capacity": "J/(K·mol of atoms)", "standard entropy": "J/(K·mol of atoms)"}, "notes": ["A measured heat capacity is at constant pressure, and so tends to lie above one at constant volume. It also includes any share of the spins and of the conduction electrons.", "A measured entropy includes any share of the spins and of the conduction electrons, and what expansion adds, which a value at a fixed volume leaves out.", "The starting structure is a measured one from the Crystallography Open Database, with 6 atoms in the primitive cell.", "The ground states with a U are in r²SCAN+U (U = 2.5 eV on Fe).", "Each ground state has the lowest of a few collinear magnetic orders, which needn't be the real crystal's.", "A method without structure_from relaxed the crystal itself. Its time sums all of its runs on this crystal, with any search of magnetic orders. A method with structure_from starts from that ground state, whose runs its time leaves out, and so does one with relaxed_again_from, which then relaxes the crystal by its own method. Runs on elements and free atoms, which many crystals share, are mostly left out too. Machines differ, so like runs' times can differ severalfold. K-points are counted before symmetry."], "measured": [{"quantity": "heat capacity", "value": 22.7, "conditions": "at 298 K", "source": "quoted by the CRC Handbook of Chemistry and Physics, 2000"}, {"quantity": "standard entropy", "value": 29, "conditions": "at 298 K", "source": "quoted by the CRC Handbook of Chemistry and Physics, 2000"}], "calculated": {"learned potentials": [{"method": "PET-OMat, quasi-harmonic to first order, at constant pressure, on a structure that the potential relaxed and DFT didn't, at 300 K", "program": "the learned potential PET-OMat", "relaxed_again_from": "r²SCAN+U", "calculation": "quasi-harmonic phonons in a learned potential", "values": {"heat capacity": 22.1}, "minus_measured": {"heat capacity": -0.6}, "vCPU_hours": 0.086, "longest_run": "The learned potential PET-OMat, relaxation, and quasi-harmonic phonons in supercells (6-atom unit cell): 68 s on 4 vCPUs (AMD EPYC)"}], "functionals with a Hubbard U": [{"method": "r²SCAN+U, quasi-harmonic to first order, at constant pressure, with the electrons' part, if any, at 300 K", "program": "The DFT code; the learned potential PET-OMat", "structure_from": "r²SCAN+U", "calculation": "quasi-harmonic phonons", "magnetic_order_of_its_ground_state": "antiferromagnetic", "notes": ["Learned potentials only chose its wavevectors and screened its stability."], "caution": "Some of these results are doubtful; see the notes after them.", "values": {"heat capacity": 21.7}, "minus_measured": {"heat capacity": -1.0}, "vCPU_hours": 10, "longest_run": "r²SCAN+U single point (24 atoms, 60 k-points, spin-polarised): 3.3 min on 16 vCPUs (Intel Xeon)", "notes_on_the_results": {"notes": ["At 100 K these wavevectors give 0.0, which may be far off, since they stand poorly for the lowest modes."]}}]}, "without_a_value": [{"methods": ["quasi-harmonic phonons (functional: PBEsol)"], "why": "It ran, and gave no value of this that we count. Its report says: The expansion isn't settled, since some modes change so steeply with strain that the approximation fails by 300 K, as it does near a soft mode or in a very anharmonic crystal."}, {"methods": ["quasi-harmonic phonons in a learned potential (potential: PET-MAD)"], "why": "Our set-up doesn't run it: PET-MAD learned from calculations without spin."}, {"methods": ["quasi-harmonic phonons in a learned potential (potential: PET-OMAD)"], "why": "Our set-up doesn't run it: PET-OMAD learned from calculations without spin."}]}